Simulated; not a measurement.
{"formula": "SrO", "space_group": "Fm-3m", "property": "cell", "units": {"volume": "Å³ per atom", "a": "Å"}, "notes": ["The measured volume is a single paper's, mostly at room temperature, and other papers' can differ from it by 1 or 2%.", "A calculated cell leaves out zero-point and thermal expansion, unless its method names them.", "The starting structure is a measured one from the Crystallography Open Database, with 2 atoms in the primitive cell.", "A method without structure_from relaxed the crystal itself. Its time sums all of its runs on this crystal, with any search of magnetic orders. A method with structure_from starts from that ground state, whose runs its time leaves out, and so does one with relaxed_again_from, which then relaxes the crystal by its own method. Runs on elements and free atoms, which many crystals share, are mostly left out too. Machines differ, so like runs' times can differ severalfold. K-points are counted before symmetry."], "measured": [{"quantity": "volume", "value": 17.18, "conditions": "at 298 K", "source": "Verbraeken et al., Journal of Materials Chemistry, 2009; COD 7200689"}, {"quantity": "a", "value": 5.161, "conditions": "at 298 K", "source": "Verbraeken et al., Journal of Materials Chemistry, 2009; COD 7200689"}], "calculated": {"learned potentials": [{"method": "MACE-MPA-0 (a learned potential that was trained on PBE), at its own relaxed structure and not DFT's", "program": "UPET 0.3.1; MACE 0.3.16; ASE 3.30", "calculation": "a look by learned potentials", "values": {"volume": 17.54}, "minus_measured": {"volume": 0.36}, "vCPU_hours": 0.21, "longest_run": "The learned potentials MACE-MPA-0, PET-MAD, PET-OMat and PET-OMATPES, relaxation in each (8 atoms): 48 s on 4 vCPUs (AMD EPYC)", "time_is_shared_with": ["PET-MAD", "PET-OMATPES", "PET-OMat"]}, {"method": "PET-MAD (a learned potential that was trained on r²SCAN), at its own relaxed structure and not DFT's", "program": "UPET 0.3.1; MACE 0.3.16; ASE 3.30", "calculation": "a look by learned potentials", "values": {"volume": 17.22}, "minus_measured": {"volume": 0.04}, "vCPU_hours": 0.21, "longest_run": "The learned potentials MACE-MPA-0, PET-MAD, PET-OMat and PET-OMATPES, relaxation in each (8 atoms): 48 s on 4 vCPUs (AMD EPYC)", "time_is_shared_with": ["PET-OMATPES", "PET-OMat", "MACE-MPA-0"]}, {"method": "PET-OMat (a learned potential that was trained on PBE), at its own relaxed structure and not DFT's", "program": "UPET 0.3.1; MACE 0.3.16; ASE 3.30", "calculation": "a look by learned potentials", "values": {"volume": 17.6}, "minus_measured": {"volume": 0.42}, "vCPU_hours": 0.21, "longest_run": "The learned potentials MACE-MPA-0, PET-MAD, PET-OMat and PET-OMATPES, relaxation in each (8 atoms): 48 s on 4 vCPUs (AMD EPYC)", "time_is_shared_with": ["PET-MAD", "PET-OMATPES", "MACE-MPA-0"]}, {"method": "PET-OMATPES (a learned potential that was trained on r²SCAN), at its own relaxed structure and not DFT's", "program": "UPET 0.3.1; MACE 0.3.16; ASE 3.30", "calculation": "a look by learned potentials", "values": {"volume": 17.25}, "minus_measured": {"volume": 0.07}, "vCPU_hours": 0.21, "longest_run": "The learned potentials MACE-MPA-0, PET-MAD, PET-OMat and PET-OMATPES, relaxation in each (8 atoms): 48 s on 4 vCPUs (AMD EPYC)", "time_is_shared_with": ["PET-MAD", "PET-OMat", "MACE-MPA-0"]}], "the local density approximation": [{"method": "LDA", "program": "our DFT code", "values": {"volume": 16.24, "a": 5.065}, "minus_measured": {"volume": -0.94, "a": -0.096}, "volume_above_measured_percent": -5.5, "vCPU_hours": 0.0067, "longest_run": "Our DFT code, LDA relaxation (2 atoms, 7×7×7 k-mesh, 4 steps): 2 s on 4 vCPUs (Intel Xeon)"}], "GGAs": [{"method": "AM05", "program": "VASP 6.6.1", "values": {"volume": 16.99, "a": 5.142}, "minus_measured": {"volume": -0.19, "a": -0.019}, "volume_above_measured_percent": -1.1}, {"method": "BLYP", "program": "our DFT code", "values": {"volume": 18.07, "a": 5.248}, "minus_measured": {"volume": 0.89, "a": 0.087}, "volume_above_measured_percent": 5.1, "vCPU_hours": 0.0078, "longest_run": "Our DFT code, BLYP relaxation (2 atoms, 7×7×7 k-mesh, 7 steps): 2 s on 4 vCPUs (Intel Xeon)"}, {"method": "PBE", "program": "VASP 6.6.1", "values": {"volume": 17.54, "a": 5.196}, "minus_measured": {"volume": 0.36, "a": 0.035}, "volume_above_measured_percent": 2.1}, {"method": "PBE", "program": "our DFT code", "values": {"volume": 17.52, "a": 5.195}, "minus_measured": {"volume": 0.34, "a": 0.034}, "volume_above_measured_percent": 2.0, "vCPU_hours": 0.0078, "longest_run": "Our DFT code, PBE relaxation (2 atoms, 7×7×7 k-mesh, 5 steps): 2 s on 4 vCPUs (Intel Xeon)"}, {"method": "PBEsol", "program": "our DFT code", "values": {"volume": 16.8, "a": 5.122}, "minus_measured": {"volume": -0.38, "a": -0.039}, "volume_above_measured_percent": -2.2, "vCPU_hours": 0.0067, "longest_run": "Our DFT code, PBEsol relaxation (2 atoms, 7×7×7 k-mesh, 5 steps): 2 s on 4 vCPUs (Intel Xeon)"}, {"method": "PBEsol", "program": "VASP 6.6.1", "values": {"volume": 16.86, "a": 5.129}, "minus_measured": {"volume": -0.32, "a": -0.032}, "volume_above_measured_percent": -1.9}, {"method": "revPBE", "program": "our DFT code", "values": {"volume": 17.99, "a": 5.24}, "minus_measured": {"volume": 0.81, "a": 0.079}, "volume_above_measured_percent": 4.7, "vCPU_hours": 0.0078, "longest_run": "Our DFT code, revPBE relaxation (2 atoms, 7×7×7 k-mesh, 5 steps): 2 s on 4 vCPUs (Intel Xeon)"}, {"method": "RPBE", "program": "our DFT code", "values": {"volume": 18.16, "a": 5.257}, "minus_measured": {"volume": 0.98, "a": 0.096}, "volume_above_measured_percent": 5.7, "vCPU_hours": 0.0078, "longest_run": "Our DFT code, RPBE relaxation (2 atoms, 7×7×7 k-mesh, 5 steps): 2 s on 4 vCPUs (Intel Xeon)"}, {"method": "PBEsol, at 300 K with vibrations, on the crystal relaxed again in that", "program": "Our DFT code; the learned potential PET-OMAD; the learned potential PET-MAD; the learned potential PET-OMat", "relaxed_again_from": "r²SCAN", "calculation": "quasi-harmonic phonons", "notes": ["Learned potentials only chose its wavevectors and screened its stability."], "values": {"volume": 17.04}, "details": {"volume": "and 16.80 without them"}, "minus_measured": {"volume": -0.14}, "vCPU_hours": 0.21, "longest_run": "Our DFT code, PBEsol single point (8 atoms, 120 k-points): 11 s on 4 vCPUs (Intel Xeon)"}], "GGAs with dispersion forces": [{"method": "BEEF-vdW", "program": "VASP 6.6.1", "values": {"volume": 17.8, "a": 5.222}, "minus_measured": {"volume": 0.62, "a": 0.061}, "volume_above_measured_percent": 3.6}, {"method": "optB86b-vdW", "program": "VASP 6.6.1", "values": {"volume": 17.12, "a": 5.154}, "minus_measured": {"volume": -0.06, "a": -0.007}, "volume_above_measured_percent": -0.4}, {"method": "optB88-vdW", "program": "VASP 6.6.1", "values": {"volume": 17.22, "a": 5.165}, "minus_measured": {"volume": 0.04, "a": 0.004}, "volume_above_measured_percent": 0.2}, {"method": "PBE+D3", "program": "our DFT code", "values": {"volume": 17.07, "a": 5.149}, "minus_measured": {"volume": -0.11, "a": -0.012}, "volume_above_measured_percent": -0.7, "vCPU_hours": 0.0089, "longest_run": "Our DFT code, PBE+D3 single point with band energies (2 atoms, 7×7×7 k-mesh, bands at 68 k-points): 2 s on 4 vCPUs (Intel Xeon)"}, {"method": "rev-vdW-DF2", "program": "VASP 6.6.1", "values": {"volume": 17.12, "a": 5.154}, "minus_measured": {"volume": -0.06, "a": -0.007}, "volume_above_measured_percent": -0.4}, {"method": "revPBE+D3", "program": "our DFT code", "values": {"volume": 17.13, "a": 5.155}, "minus_measured": {"volume": -0.05, "a": -0.006}, "volume_above_measured_percent": -0.3, "vCPU_hours": 0.01, "longest_run": "Our DFT code, revPBE+D3 relaxation (2 atoms, 7×7×7 k-mesh, 4 steps): 2 s on 4 vCPUs (Intel Xeon)"}, {"method": "rVV10", "program": "VASP 6.6.1", "values": {"volume": 17.54, "a": 5.197}, "minus_measured": {"volume": 0.36, "a": 0.036}, "volume_above_measured_percent": 2.1}, {"method": "vdW-DF-cx", "program": "VASP 6.6.1", "values": {"volume": 16.93, "a": 5.136}, "minus_measured": {"volume": -0.25, "a": -0.025}, "volume_above_measured_percent": -1.4}, {"method": "vdW-DF2", "program": "VASP 6.6.1", "values": {"volume": 18.26, "a": 5.267}, "minus_measured": {"volume": 1.08, "a": 0.106}, "volume_above_measured_percent": 6.3}, {"method": "vdW-DF3-opt2", "program": "VASP 6.6.1", "values": {"volume": 17.04, "a": 5.147}, "minus_measured": {"volume": -0.14, "a": -0.014}, "volume_above_measured_percent": -0.8}], "meta-GGAs": [{"method": "LAK", "program": "VASP 6.6.1", "values": {"volume": 17.67, "a": 5.209}, "minus_measured": {"volume": 0.49, "a": 0.048}, "volume_above_measured_percent": 2.8}, {"method": "MS2", "program": "VASP 6.6.1", "values": {"volume": 17.13, "a": 5.156}, "minus_measured": {"volume": -0.05, "a": -0.005}, "volume_above_measured_percent": -0.3}, {"method": "revTPSS", "program": "VASP 6.6.1", "values": {"volume": 17.26, "a": 5.169}, "minus_measured": {"volume": 0.08, "a": 0.008}, "volume_above_measured_percent": 0.5}, {"method": "r²SCAN", "program": "our DFT code", "values": {"volume": 17.17, "a": 5.16}, "minus_measured": {"volume": -0.01, "a": -0.001}, "volume_above_measured_percent": -0.1, "vCPU_hours": 0.0089, "longest_run": "Our DFT code, r²SCAN single point (2 atoms, 7×7×7 k-mesh, spin-polarised): 2 s on 4 vCPUs (Intel Xeon)"}, {"method": "r²SCAN", "program": "VASP 6.6.1", "values": {"volume": 17.17, "a": 5.159}, "minus_measured": {"volume": -0.01, "a": -0.002}, "volume_above_measured_percent": -0.1}, {"method": "r²SCAN", "program": "ABINIT 10.8.3", "values": {"volume": 17.15, "a": 5.157}, "minus_measured": {"volume": -0.03, "a": -0.004}, "volume_above_measured_percent": -0.2}, {"method": "r²SCAN+D3", "program": "our DFT code", "values": {"volume": 16.97, "a": 5.139}, "minus_measured": {"volume": -0.21, "a": -0.022}, "volume_above_measured_percent": -1.2, "vCPU_hours": 0.01, "longest_run": "Our DFT code, r²SCAN+D3 relaxation (2 atoms, 7×7×7 k-mesh, 5 steps): 3 s on 4 vCPUs (Intel Xeon)"}, {"method": "r²SCAN+D4", "program": "our DFT code", "values": {"volume": 17.06, "a": 5.149}, "minus_measured": {"volume": -0.12, "a": -0.012}, "volume_above_measured_percent": -0.7, "vCPU_hours": 0.0089, "longest_run": "Our DFT code, r²SCAN+D4 single point (2 atoms, 7×7×7 k-mesh, spin-polarised): 2 s on 4 vCPUs (Intel Xeon)"}, {"method": "r²SCAN+rVV10", "program": "our DFT code", "values": {"volume": 16.98, "a": 5.14}, "minus_measured": {"volume": -0.2, "a": -0.021}, "volume_above_measured_percent": -1.2, "vCPU_hours": 0.016, "longest_run": "Our DFT code, r²SCAN+rVV10 relaxation (2 atoms, 7×7×7 k-mesh, 5 steps): 5 s on 4 vCPUs (Intel Xeon)"}, {"method": "SCAN", "program": "VASP 6.6.1", "values": {"volume": 16.99, "a": 5.142}, "minus_measured": {"volume": -0.19, "a": -0.019}, "volume_above_measured_percent": -1.1}, {"method": "r²SCAN, at 300 K with vibrations", "program": "Our DFT code; the learned potential PET-OMAD; the learned potential PET-MAD; the learned potential PET-OMat", "structure_from": "r²SCAN", "calculation": "quasi-harmonic phonons", "notes": ["Learned potentials only chose its wavevectors and screened its stability."], "values": {"volume": 17.41}, "details": {"volume": "and 17.17 without them"}, "minus_measured": {"volume": 0.23}, "vCPU_hours": 0.27, "longest_run": "Our DFT code, r²SCAN single point (8 atoms, 80 k-points): 16 s on 4 vCPUs (Intel Xeon)"}], "hybrid functionals": [{"method": "B3LYP", "program": "our DFT code", "values": {"volume": 17.6, "a": 5.203}, "minus_measured": {"volume": 0.42, "a": 0.042}, "volume_above_measured_percent": 2.4, "vCPU_hours": 0.042, "longest_run": "Our DFT code, B3LYP relaxation (2 atoms, 5×5×5 k-mesh, 4 steps): 5 s on 16 vCPUs (Intel Xeon)"}, {"method": "HSE06", "program": "our DFT code", "values": {"volume": 17.11, "a": 5.154}, "minus_measured": {"volume": -0.07, "a": -0.007}, "volume_above_measured_percent": -0.4, "vCPU_hours": 0.051, "longest_run": "Our DFT code, HSE06 relaxation (2 atoms, 5×5×5 k-mesh, 4 steps): 6 s on 16 vCPUs (Intel Xeon)"}, {"method": "HSE06", "program": "VASP 6.6.1", "values": {"volume": 17.12, "a": 5.155}, "minus_measured": {"volume": -0.06, "a": -0.006}, "volume_above_measured_percent": -0.3}, {"method": "HSE06+D3", "program": "our DFT code", "values": {"volume": 16.47, "a": 5.089}, "minus_measured": {"volume": -0.71, "a": -0.072}, "volume_above_measured_percent": -4.1, "vCPU_hours": 0.072, "longest_run": "Our DFT code, HSE06+D3 relaxation (2 atoms, 5×5×5 k-mesh, 5 steps): 7 s on 16 vCPUs (Intel Xeon)"}, {"method": "HSEsol", "program": "our DFT code", "values": {"volume": 16.61, "a": 5.103}, "minus_measured": {"volume": -0.57, "a": -0.058}, "volume_above_measured_percent": -3.3, "vCPU_hours": 0.073, "longest_run": "Our DFT code, HSEsol relaxation (2 atoms, 5×5×5 k-mesh, 5 steps): 8 s on 16 vCPUs (Intel Xeon)"}, {"method": "PBE0", "program": "our DFT code", "values": {"volume": 17.1, "a": 5.153}, "minus_measured": {"volume": -0.08, "a": -0.008}, "volume_above_measured_percent": -0.5, "vCPU_hours": 0.056, "longest_run": "Our DFT code, PBE0 relaxation (2 atoms, 5×5×5 k-mesh, 4 steps): 5 s on 16 vCPUs (Intel Xeon)"}, {"method": "r²SCAN0", "program": "our DFT code", "values": {"volume": 16.95, "a": 5.137}, "minus_measured": {"volume": -0.23, "a": -0.024}, "volume_above_measured_percent": -1.4, "vCPU_hours": 0.05, "longest_run": "Our DFT code, r²SCAN0 relaxation (2 atoms, 5×5×5 k-mesh, 4 steps): 7 s on 16 vCPUs (Intel Xeon)"}, {"method": "r²SCANh", "program": "our DFT code", "values": {"volume": 17.08, "a": 5.151}, "minus_measured": {"volume": -0.1, "a": -0.01}, "volume_above_measured_percent": -0.6, "vCPU_hours": 0.073, "longest_run": "Our DFT code, r²SCANh relaxation (2 atoms, 5×5×5 k-mesh, 4 steps): 11 s on 16 vCPUs (Intel Xeon)"}], "quantum Monte Carlo and coupled clusters": [{"method": "AFQMC", "program": "Our DFT code; VASP 6.6.1", "structure_from": "r²SCAN", "calculation": "AFQMC on the volume", "qualified_as": {"volume": "in a supercell of 8 atoms, carried to the infinite crystal by the RPA"}, "uncertainty_of_the_calculation": {"volume": 0.18}, "notes": ["Our DFT code calculated the energy by auxiliary-field quantum Monte Carlo (AFQMC) at 15.54, 17.17 and 18.98 Å³ per atom, in a supercell of 8 atoms at one k-point, with a basis made from PBEsol's orbitals. VASP carried it to the infinite crystal by the random-phase approximation (RPA) on Hartree–Fock orbitals."], "values": {"volume": 17.09}, "minus_measured": {"volume": -0.09}}]}, "without_a_value": [{"methods": ["r²SCAN-L in VASP"], "why": "Our set-up doesn't run it."}, {"methods": ["OFR2 in VASP"], "why": "Our set-up doesn't run it."}]}